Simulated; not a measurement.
{"formula": "InPS4", "space_group": "I-4", "property": "cell", "units": {"volume": "Å³ per atom", "a": "Å", "c": "Å"}, "notes": ["The measured volume is a single paper's, mostly at room temperature, and other papers' can differ from it by 1 or 2%.", "A calculated cell leaves out zero-point and thermal expansion, unless its method names them.", "The starting structure is a measured one from the Crystallography Open Database, with 6 atoms in the primitive cell.", "A method without structure_from relaxed the crystal itself. Its time sums all of its runs on this crystal, with any search of magnetic orders. A method with structure_from starts from that ground state, whose runs its time leaves out, and so does one with relaxed_again_from, which then relaxes the crystal by its own method. Runs on elements and free atoms, which many crystals share, are mostly left out too. Machines differ, so like runs' times can differ severalfold. K-points are counted before symmetry."], "measured": [{"quantity": "volume", "value": 23.87, "conditions": "at an unlisted temperature", "source": "Diehl and Carpentier, Acta Crystallographica B 34, 1097, 1978; COD 2106498"}, {"quantity": "a", "value": 5.623, "conditions": "at an unlisted temperature", "source": "Diehl and Carpentier, Acta Crystallographica B 34, 1097, 1978; COD 2106498"}, {"quantity": "c", "value": 9.058, "conditions": "at an unlisted temperature", "source": "Diehl and Carpentier, Acta Crystallographica B 34, 1097, 1978; COD 2106498"}], "calculated": {"the local density approximation": [{"method": "LDA", "program": "our DFT code", "values": {"volume": 22.58, "a": 5.514, "c": 8.915}, "minus_measured": {"volume": -1.29, "a": -0.109, "c": -0.143}, "volume_above_measured_percent": -5.4, "vCPU_hours": 0.033, "longest_run": "Our DFT code, LDA relaxation (6 atoms, 4×4×4 k-mesh, 7 steps): 8 s on 4 vCPUs (AMD EPYC)"}], "GGAs": [{"method": "AM05", "program": "VASP 6.6.1", "values": {"volume": 25.19, "a": 5.803, "c": 8.975}, "minus_measured": {"volume": 1.32, "a": 0.18, "c": -0.083}, "volume_above_measured_percent": 5.5}, {"method": "BLYP", "program": "our DFT code", "values": {"volume": 28.8, "a": 6.065, "c": 9.395}, "minus_measured": {"volume": 4.93, "a": 0.442, "c": 0.337}, "volume_above_measured_percent": 20.7, "vCPU_hours": 0.032, "longest_run": "Our DFT code, BLYP relaxation (6 atoms, 4×4×4 k-mesh, 7 steps): 7 s on 4 vCPUs (AMD EPYC)"}, {"method": "PBE", "program": "VASP 6.6.1", "values": {"volume": 26.18, "a": 5.869, "c": 9.119}, "minus_measured": {"volume": 2.31, "a": 0.246, "c": 0.061}, "volume_above_measured_percent": 9.7}, {"method": "PBE", "program": "our DFT code", "values": {"volume": 26.18, "a": 5.86, "c": 9.147}, "minus_measured": {"volume": 2.31, "a": 0.237, "c": 0.089}, "volume_above_measured_percent": 9.7, "vCPU_hours": 0.033, "longest_run": "Our DFT code, PBE relaxation (6 atoms, 4×4×4 k-mesh, 6 steps): 7 s on 4 vCPUs (AMD EPYC)"}, {"method": "PBEsol", "program": "our DFT code", "values": {"volume": 23.88, "a": 5.657, "c": 8.957}, "minus_measured": {"volume": 0.01, "a": 0.034, "c": -0.101}, "volume_above_measured_percent": 0.1, "vCPU_hours": 0.032, "longest_run": "Our DFT code, PBEsol relaxation (6 atoms, 4×4×4 k-mesh, 7 steps): 7 s on 4 vCPUs (AMD EPYC)"}, {"method": "PBEsol", "program": "VASP 6.6.1", "values": {"volume": 23.94, "a": 5.658, "c": 8.974}, "minus_measured": {"volume": 0.07, "a": 0.035, "c": -0.084}, "volume_above_measured_percent": 0.3}, {"method": "revPBE", "program": "our DFT code", "values": {"volume": 28.12, "a": 6.039, "c": 9.252}, "minus_measured": {"volume": 4.25, "a": 0.416, "c": 0.194}, "volume_above_measured_percent": 17.8, "vCPU_hours": 0.036, "longest_run": "Our DFT code, revPBE relaxation (6 atoms, 4×4×4 k-mesh, 7 steps): 9 s on 4 vCPUs (AMD EPYC)"}, {"method": "RPBE", "program": "our DFT code", "values": {"volume": 28.61, "a": 6.08, "c": 9.287}, "minus_measured": {"volume": 4.74, "a": 0.457, "c": 0.229}, "volume_above_measured_percent": 19.9, "vCPU_hours": 0.034, "longest_run": "Our DFT code, RPBE relaxation (6 atoms, 4×4×4 k-mesh, 6 steps): 7 s on 4 vCPUs (AMD EPYC)"}], "GGAs with dispersion forces": [{"method": "BEEF-vdW", "program": "VASP 6.6.1", "values": {"volume": 26.36, "a": 5.856, "c": 9.226}, "minus_measured": {"volume": 2.49, "a": 0.233, "c": 0.168}, "volume_above_measured_percent": 10.5}, {"method": "optB86b-vdW", "program": "VASP 6.6.1", "values": {"volume": 24.11, "a": 5.64, "c": 9.095}, "minus_measured": {"volume": 0.24, "a": 0.017, "c": 0.037}, "volume_above_measured_percent": 1.0}, {"method": "optB88-vdW", "program": "VASP 6.6.1", "values": {"volume": 24.57, "a": 5.671, "c": 9.17}, "minus_measured": {"volume": 0.7, "a": 0.048, "c": 0.112}, "volume_above_measured_percent": 3.0}, {"method": "PBE+D3", "program": "our DFT code", "values": {"volume": 23.7, "a": 5.595, "c": 9.085}, "minus_measured": {"volume": -0.17, "a": -0.028, "c": 0.027}, "volume_above_measured_percent": -0.7, "vCPU_hours": 0.032, "longest_run": "Our DFT code, PBE+D3 single point (6 atoms, 4×4×4 k-mesh, spin-polarised): 6 s on 4 vCPUs (AMD EPYC)"}, {"method": "rev-vdW-DF2", "program": "VASP 6.6.1", "values": {"volume": 24.2, "a": 5.645, "c": 9.114}, "minus_measured": {"volume": 0.33, "a": 0.022, "c": 0.056}, "volume_above_measured_percent": 1.4}, {"method": "revPBE+D3", "program": "our DFT code", "values": {"volume": 22.89, "a": 5.493, "c": 9.105}, "minus_measured": {"volume": -0.98, "a": -0.13, "c": 0.047}, "volume_above_measured_percent": -4.1, "vCPU_hours": 0.034, "longest_run": "Our DFT code, revPBE+D3 relaxation (6 atoms, 4×4×4 k-mesh, 7 steps): 7 s on 4 vCPUs (AMD EPYC)"}, {"method": "rVV10", "program": "VASP 6.6.1", "values": {"volume": 24.69, "a": 5.667, "c": 9.229}, "minus_measured": {"volume": 0.82, "a": 0.044, "c": 0.171}, "volume_above_measured_percent": 3.5}, {"method": "vdW-DF-cx", "program": "VASP 6.6.1", "values": {"volume": 23.77, "a": 5.623, "c": 9.02}, "minus_measured": {"volume": -0.1, "a": 0.0, "c": -0.038}, "volume_above_measured_percent": -0.4}, {"method": "vdW-DF2", "program": "VASP 6.6.1", "values": {"volume": 26.87, "a": 5.827, "c": 9.495}, "minus_measured": {"volume": 3.0, "a": 0.204, "c": 0.437}, "volume_above_measured_percent": 12.6}, {"method": "vdW-DF3-opt2", "program": "VASP 6.6.1", "values": {"volume": 23.94, "a": 5.622, "c": 9.089}, "minus_measured": {"volume": 0.07, "a": -0.001, "c": 0.031}, "volume_above_measured_percent": 0.3}], "meta-GGAs": [{"method": "LAK", "program": "VASP 6.6.1", "values": {"volume": 25.51, "a": 5.763, "c": 9.219}, "minus_measured": {"volume": 1.64, "a": 0.14, "c": 0.161}, "volume_above_measured_percent": 6.9}, {"method": "MS2", "program": "VASP 6.6.1", "values": {"volume": 25.05, "a": 5.802, "c": 8.93}, "minus_measured": {"volume": 1.18, "a": 0.179, "c": -0.128}, "volume_above_measured_percent": 5.0}, {"method": "revTPSS", "program": "VASP 6.6.1", "values": {"volume": 24.87, "a": 5.801, "c": 8.87}, "minus_measured": {"volume": 1.0, "a": 0.178, "c": -0.188}, "volume_above_measured_percent": 4.2}, {"method": "r²SCAN", "program": "our DFT code", "values": {"volume": 24.97, "a": 5.757, "c": 9.043}, "minus_measured": {"volume": 1.1, "a": 0.134, "c": -0.015}, "volume_above_measured_percent": 4.6, "vCPU_hours": 0.038, "longest_run": "Our DFT code, r²SCAN single point with band energies (6 atoms, 4×4×4 k-mesh, bands at 76 k-points): 8 s on 4 vCPUs (AMD EPYC)"}, {"method": "r²SCAN", "program": "VASP 6.6.1", "values": {"volume": 24.96, "a": 5.766, "c": 9.006}, "minus_measured": {"volume": 1.09, "a": 0.143, "c": -0.052}, "volume_above_measured_percent": 4.6}, {"method": "r²SCAN", "program": "ABINIT 10.8.3", "values": {"volume": 25.03, "a": 5.772, "c": 9.016}, "minus_measured": {"volume": 1.16, "a": 0.149, "c": -0.042}, "volume_above_measured_percent": 4.9}, {"method": "r²SCAN+D3", "program": "our DFT code", "values": {"volume": 24.04, "a": 5.65, "c": 9.037}, "minus_measured": {"volume": 0.17, "a": 0.027, "c": -0.021}, "volume_above_measured_percent": 0.7, "vCPU_hours": 0.039, "longest_run": "Our DFT code, r²SCAN+D3 relaxation (6 atoms, 4×4×4 k-mesh, 7 steps): 8 s on 4 vCPUs (AMD EPYC)"}, {"method": "r²SCAN+D4", "program": "our DFT code", "values": {"volume": 24.22, "a": 5.67, "c": 9.039}, "minus_measured": {"volume": 0.35, "a": 0.047, "c": -0.019}, "volume_above_measured_percent": 1.5, "vCPU_hours": 0.038, "longest_run": "Our DFT code, r²SCAN+D4 relaxation (6 atoms, 4×4×4 k-mesh, 7 steps): 8 s on 4 vCPUs (AMD EPYC)"}, {"method": "r²SCAN+rVV10", "program": "our DFT code", "values": {"volume": 24.04, "a": 5.653, "c": 9.027}, "minus_measured": {"volume": 0.17, "a": 0.03, "c": -0.031}, "volume_above_measured_percent": 0.7, "vCPU_hours": 0.04, "longest_run": "Our DFT code, r²SCAN+rVV10 relaxation (6 atoms, 4×4×4 k-mesh, 7 steps): 9 s on 4 vCPUs (AMD EPYC)"}, {"method": "SCAN", "program": "VASP 6.6.1", "values": {"volume": 24.67, "a": 5.733, "c": 9.007}, "minus_measured": {"volume": 0.8, "a": 0.11, "c": -0.051}, "volume_above_measured_percent": 3.4}], "hybrid functionals": [{"method": "B3LYP", "program": "our DFT code", "values": {"volume": 27.35, "a": 5.943, "c": 9.294}, "minus_measured": {"volume": 3.48, "a": 0.32, "c": 0.236}, "volume_above_measured_percent": 14.6, "vCPU_hours": 0.16, "longest_run": "Our DFT code, B3LYP relaxation (6 atoms, 32 k-points, 6 steps): 12 s on 16 vCPUs (AMD EPYC)"}, {"method": "HSE06", "program": "our DFT code", "values": {"volume": 25.42, "a": 5.789, "c": 9.104}, "minus_measured": {"volume": 1.55, "a": 0.166, "c": 0.046}, "volume_above_measured_percent": 6.5, "vCPU_hours": 0.18, "longest_run": "Our DFT code, HSE06 single point with band energies (6 atoms, 4×4×4 k-mesh, bands at 2 k-points): 19 s on 16 vCPUs (Intel Xeon)"}, {"method": "HSE06", "program": "VASP 6.6.1", "values": {"volume": 25.39, "a": 5.793, "c": 9.08}, "minus_measured": {"volume": 1.52, "a": 0.17, "c": 0.022}, "volume_above_measured_percent": 6.4}, {"method": "HSE06+D3", "program": "our DFT code", "values": {"volume": 23.09, "a": 5.526, "c": 9.073}, "minus_measured": {"volume": -0.78, "a": -0.097, "c": 0.015}, "volume_above_measured_percent": -3.3, "vCPU_hours": 0.17, "longest_run": "Our DFT code, HSE06+D3 relaxation (6 atoms, 32 k-points, 6 steps): 14 s on 16 vCPUs (Intel Xeon)"}, {"method": "HSEsol", "program": "our DFT code", "values": {"volume": 24.01, "a": 5.678, "c": 8.938}, "minus_measured": {"volume": 0.14, "a": 0.055, "c": -0.12}, "volume_above_measured_percent": 0.6, "vCPU_hours": 0.31, "longest_run": "Our DFT code, HSEsol relaxation (6 atoms, 32 k-points, 4 steps): 38 s on 16 vCPUs (Intel Xeon)"}, {"method": "PBE0", "program": "our DFT code", "values": {"volume": 25.29, "a": 5.77, "c": 9.116}, "minus_measured": {"volume": 1.42, "a": 0.147, "c": 0.058}, "volume_above_measured_percent": 6.0, "vCPU_hours": 0.2, "longest_run": "Our DFT code, PBE0 single point with band energies (6 atoms, 4×4×4 k-mesh, bands at 2 k-points): 19 s on 16 vCPUs (Intel Xeon)"}, {"method": "r²SCAN0", "program": "our DFT code", "values": {"volume": 24.72, "a": 5.728, "c": 9.042}, "minus_measured": {"volume": 0.85, "a": 0.105, "c": -0.016}, "volume_above_measured_percent": 3.6, "vCPU_hours": 0.23, "longest_run": "Our DFT code, r²SCAN0 single point with band energies (6 atoms, 4×4×4 k-mesh, bands at 2 k-points): 29 s on 16 vCPUs (Intel Xeon)"}, {"method": "r²SCANh", "program": "our DFT code", "values": {"volume": 24.88, "a": 5.746, "c": 9.044}, "minus_measured": {"volume": 1.01, "a": 0.123, "c": -0.014}, "volume_above_measured_percent": 4.3, "vCPU_hours": 0.15, "longest_run": "Our DFT code, r²SCANh single point with band energies (6 atoms, 4×4×4 k-mesh, bands at 2 k-points): 13 s on 16 vCPUs (Intel Xeon)"}]}, "without_a_value": [{"methods": ["r²SCAN-L in VASP"], "why": "Our set-up doesn't run it."}, {"methods": ["OFR2 in VASP"], "why": "Our set-up doesn't run it."}]}